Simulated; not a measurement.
{"formula": "Ag", "space_group": "Fm-3m", "property": "heat capacity and entropy", "units": {"heat capacity": "J/(K·mol of atoms)", "standard entropy": "J/(K·mol of atoms)"}, "notes": ["A measured heat capacity is at constant pressure, and so tends to lie above one at constant volume. It also includes any share of the spins and of the conduction electrons.", "A measured entropy includes any share of the spins and of the conduction electrons, and what expansion adds, which a value at a fixed volume leaves out.", "The starting structure is a measured one from the Crystallography Open Database, with 1 atom in the primitive cell.", "A method without structure_from relaxed the crystal itself. Its time sums all of its runs on this crystal, with any search of magnetic orders. A method with structure_from starts from that ground state, whose runs its time leaves out, and so does one with relaxed_again_from, which then relaxes the crystal by its own method. Runs on elements and free atoms, which many crystals share, are mostly left out too. Machines differ, so like runs' times can differ severalfold. K-points are counted before symmetry."], "measured": [{"quantity": "heat capacity", "value": 25.35, "conditions": "at 298.2 K", "source": "quoted by Smith and Fickett, Journal of Research of the National Institute of Standards and Technology, 1995"}, {"quantity": "standard entropy", "value": 42.56, "conditions": "at 298.2 K", "source": "quoted by Smith and Fickett, Journal of Research of the National Institute of Standards and Technology, 1995"}], "calculated": {"learned potentials": [{"method": "PET-MAD, quasi-harmonic to first order, at constant pressure, on a structure that the potential relaxed and DFT didn't, at 300 K", "program": "the learned potential PET-MAD", "relaxed_again_from": "r²SCAN", "calculation": "quasi-harmonic phonons in a learned potential", "values": {"heat capacity": 25.0}, "minus_measured": {"heat capacity": -0.4}, "vCPU_hours": 0.05, "longest_run": "The learned potential PET-MAD, relaxation, and quasi-harmonic phonons in supercells (1-atom unit cell): 32 s on 4 vCPUs (AMD EPYC)"}, {"method": "PET-OMAD, quasi-harmonic to first order, at constant pressure, on a structure that the potential relaxed and DFT didn't, at 300 K", "program": "the learned potential PET-OMAD", "relaxed_again_from": "r²SCAN", "calculation": "quasi-harmonic phonons in a learned potential", "values": {"heat capacity": 25.0}, "minus_measured": {"heat capacity": -0.4}, "vCPU_hours": 0.039, "longest_run": "The learned potential PET-OMAD, relaxation, and quasi-harmonic phonons in supercells (1-atom unit cell): 25 s on 4 vCPUs (AMD EPYC)"}, {"method": "PET-OMat, quasi-harmonic to first order, at constant pressure, on a structure that the potential relaxed and DFT didn't, at 300 K", "program": "the learned potential PET-OMat", "relaxed_again_from": "r²SCAN", "calculation": "quasi-harmonic phonons in a learned potential", "values": {"heat capacity": 25.9}, "minus_measured": {"heat capacity": 0.5}, "vCPU_hours": 0.038, "longest_run": "The learned potential PET-OMat, relaxation, and quasi-harmonic phonons in supercells (1-atom unit cell): 24 s on 4 vCPUs (AMD EPYC)"}], "GGAs": [{"method": "PBEsol, quasi-harmonic to first order, at constant pressure, with the electrons' part, if any, at 300 K, on the crystal relaxed again in that", "program": "The DFT code; the learned potential PET-OMAD; the learned potential PET-MAD; the learned potential PET-OMat", "relaxed_again_from": "r²SCAN", "calculation": "quasi-harmonic phonons", "notes": ["Learned potentials only chose its wavevectors and screened its stability."], "values": {"heat capacity": 25.4}, "minus_measured": {"heat capacity": 0.0}, "vCPU_hours": 0.47, "longest_run": "PBEsol single point (6 atoms, 288 k-points): 38 s on 4 vCPUs (AMD EPYC)"}], "meta-GGAs": [{"method": "r²SCAN, quasi-harmonic to first order, at constant pressure, with the electrons' part, if any, at 300 K", "program": "The DFT code; the learned potential PET-OMAD; the learned potential PET-MAD; the learned potential PET-OMat", "structure_from": "r²SCAN", "calculation": "quasi-harmonic phonons", "notes": ["Learned potentials only chose its wavevectors and screened its stability."], "values": {"heat capacity": 25.8}, "minus_measured": {"heat capacity": 0.4}, "vCPU_hours": 0.58, "longest_run": "r²SCAN single point (6 atoms, 280 k-points): 51 s on 4 vCPUs (AMD EPYC)"}]}}